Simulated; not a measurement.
{"formula": "ScCu", "space_group": "Pm-3m", "property": "cell", "units": {"volume": "Å³ per atom", "a": "Å"}, "notes": ["The measured volume is a single paper's, mostly at room temperature, and other papers' can differ from it by 1 or 2%.", "A calculated cell leaves out zero-point and thermal expansion, unless its method names them.", "The starting structure is a measured one from the Crystallography Open Database, with 2 atoms in the primitive cell.", "A method without structure_from relaxed the crystal itself. Its time sums all of its runs on this crystal, with any search of magnetic orders. A method with structure_from starts from that ground state, whose runs its time leaves out, and so does one with relaxed_again_from, which then relaxes the crystal by its own method. Runs on elements and free atoms, which many crystals share, are mostly left out too. Machines differ, so like runs' times can differ severalfold. K-points are counted before symmetry."], "measured": [{"quantity": "volume", "value": 17.26, "conditions": "at an unlisted temperature", "source": "Transactions of the Metallurgical Society of AIME 224, 1082, 1962; COD 1523972"}, {"quantity": "a", "value": 3.256, "conditions": "at an unlisted temperature", "source": "Transactions of the Metallurgical Society of AIME 224, 1082, 1962; COD 1523972"}], "calculated": {"learned potentials": [{"method": "MACE-MPA-0 (a learned potential that was trained on PBE), at its own relaxed structure and not DFT's", "program": "UPET 0.3.1; MACE 0.3.16; ASE 3.30", "calculation": "a look by learned potentials", "values": {"volume": 17.33}, "minus_measured": {"volume": 0.07}, "vCPU_hours": 0.37, "longest_run": "The learned potentials MACE-MPA-0, PET-MAD, PET-OMat and PET-OMATPES, relaxation in each (34 atoms): 37 s on 4 vCPUs (Intel Xeon)", "time_is_shared_with": ["PET-MAD", "PET-OMATPES", "PET-OMat"]}, {"method": "PET-MAD (a learned potential that was trained on r²SCAN), at its own relaxed structure and not DFT's", "program": "UPET 0.3.1; MACE 0.3.16; ASE 3.30", "calculation": "a look by learned potentials", "values": {"volume": 17.05}, "minus_measured": {"volume": -0.21}, "vCPU_hours": 0.37, "longest_run": "The learned potentials MACE-MPA-0, PET-MAD, PET-OMat and PET-OMATPES, relaxation in each (34 atoms): 37 s on 4 vCPUs (Intel Xeon)", "time_is_shared_with": ["PET-OMATPES", "PET-OMat", "MACE-MPA-0"]}, {"method": "PET-OMat (a learned potential that was trained on PBE), at its own relaxed structure and not DFT's", "program": "UPET 0.3.1; MACE 0.3.16; ASE 3.30", "calculation": "a look by learned potentials", "values": {"volume": 17.17}, "minus_measured": {"volume": -0.09}, "vCPU_hours": 0.37, "longest_run": "The learned potentials MACE-MPA-0, PET-MAD, PET-OMat and PET-OMATPES, relaxation in each (34 atoms): 37 s on 4 vCPUs (Intel Xeon)", "time_is_shared_with": ["PET-MAD", "PET-OMATPES", "MACE-MPA-0"]}, {"method": "PET-OMATPES (a learned potential that was trained on r²SCAN), at its own relaxed structure and not DFT's", "program": "UPET 0.3.1; MACE 0.3.16; ASE 3.30", "calculation": "a look by learned potentials", "values": {"volume": 17.05}, "minus_measured": {"volume": -0.21}, "vCPU_hours": 0.37, "longest_run": "The learned potentials MACE-MPA-0, PET-MAD, PET-OMat and PET-OMATPES, relaxation in each (34 atoms): 37 s on 4 vCPUs (Intel Xeon)", "time_is_shared_with": ["PET-MAD", "PET-OMat", "MACE-MPA-0"]}], "the local density approximation": [{"method": "LDA", "program": "our DFT code", "values": {"volume": 15.87, "a": 3.166}, "minus_measured": {"volume": -1.39, "a": -0.09}, "volume_above_measured_percent": -8.0, "vCPU_hours": 0.071, "longest_run": "Our DFT code, LDA relaxation (2 atoms, 6,912 k-points, 4 steps): 8 s on 4 vCPUs (Intel Xeon)"}], "GGAs": [{"method": "AM05", "program": "VASP 6.6.1", "values": {"volume": 16.61, "a": 3.215}, "minus_measured": {"volume": -0.65, "a": -0.041}, "volume_above_measured_percent": -3.7}, {"method": "BLYP", "program": "our DFT code", "values": {"volume": 17.87, "a": 3.294}, "minus_measured": {"volume": 0.61, "a": 0.038}, "volume_above_measured_percent": 3.6, "vCPU_hours": 0.077, "longest_run": "Our DFT code, BLYP single point (4 atoms, 1,024 k-points, spin-polarised, light settings): 9 s on 4 vCPUs (Intel Xeon)"}, {"method": "PBE", "program": "VASP 6.6.1", "values": {"volume": 17.31, "a": 3.259}, "minus_measured": {"volume": 0.05, "a": 0.003}, "volume_above_measured_percent": 0.3}, {"method": "PBE", "program": "our DFT code", "values": {"volume": 17.3, "a": 3.259}, "minus_measured": {"volume": 0.04, "a": 0.003}, "volume_above_measured_percent": 0.2, "vCPU_hours": 0.074, "longest_run": "Our DFT code, PBE relaxation (2 atoms, 6,912 k-points, 4 steps): 9 s on 4 vCPUs (Intel Xeon)"}, {"method": "PBEsol", "program": "our DFT code", "values": {"volume": 16.52, "a": 3.209}, "minus_measured": {"volume": -0.74, "a": -0.047}, "volume_above_measured_percent": -4.3, "vCPU_hours": 0.068, "longest_run": "Our DFT code, PBEsol relaxation (2 atoms, 6,912 k-points, 4 steps): 8 s on 4 vCPUs (Intel Xeon)"}, {"method": "PBEsol", "program": "VASP 6.6.1", "values": {"volume": 16.55, "a": 3.211}, "minus_measured": {"volume": -0.71, "a": -0.045}, "volume_above_measured_percent": -4.1}, {"method": "revPBE", "program": "our DFT code", "values": {"volume": 17.74, "a": 3.286}, "minus_measured": {"volume": 0.48, "a": 0.03}, "volume_above_measured_percent": 2.8, "vCPU_hours": 0.082, "longest_run": "Our DFT code, revPBE single point (4 atoms, 1,024 k-points, spin-polarised, light settings): 9 s on 4 vCPUs (Intel Xeon)"}, {"method": "RPBE", "program": "our DFT code", "values": {"volume": 17.91, "a": 3.297}, "minus_measured": {"volume": 0.65, "a": 0.041}, "volume_above_measured_percent": 3.8, "vCPU_hours": 0.081, "longest_run": "Our DFT code, RPBE single point (4 atoms, 1,024 k-points, spin-polarised, light settings): 10 s on 4 vCPUs (Intel Xeon)"}], "GGAs with dispersion forces": [{"method": "BEEF-vdW", "program": "VASP 6.6.1", "values": {"volume": 17.5, "a": 3.271}, "minus_measured": {"volume": 0.24, "a": 0.015}, "volume_above_measured_percent": 1.4}, {"method": "optB86b-vdW", "program": "VASP 6.6.1", "values": {"volume": 16.82, "a": 3.228}, "minus_measured": {"volume": -0.44, "a": -0.028}, "volume_above_measured_percent": -2.5}, {"method": "optB88-vdW", "program": "VASP 6.6.1", "values": {"volume": 17.03, "a": 3.241}, "minus_measured": {"volume": -0.23, "a": -0.015}, "volume_above_measured_percent": -1.4}, {"method": "PBE+D3", "program": "our DFT code", "values": {"volume": 16.44, "a": 3.203}, "minus_measured": {"volume": -0.82, "a": -0.053}, "volume_above_measured_percent": -4.8, "vCPU_hours": 0.08, "longest_run": "Our DFT code, PBE+D3 relaxation (2 atoms, 6,912 k-points, 4 steps): 9 s on 4 vCPUs (Intel Xeon)"}, {"method": "rev-vdW-DF2", "program": "VASP 6.6.1", "values": {"volume": 16.89, "a": 3.233}, "minus_measured": {"volume": -0.37, "a": -0.023}, "volume_above_measured_percent": -2.1}, {"method": "revPBE+D3", "program": "our DFT code", "values": {"volume": 16.08, "a": 3.18}, "minus_measured": {"volume": -1.18, "a": -0.076}, "volume_above_measured_percent": -6.8, "vCPU_hours": 0.081, "longest_run": "Our DFT code, revPBE+D3 relaxation (2 atoms, 6,912 k-points, 4 steps): 9 s on 4 vCPUs (Intel Xeon)"}, {"method": "rVV10", "program": "VASP 6.6.1", "values": {"volume": 17.34, "a": 3.261}, "minus_measured": {"volume": 0.08, "a": 0.005}, "volume_above_measured_percent": 0.5}, {"method": "vdW-DF-cx", "program": "VASP 6.6.1", "values": {"volume": 16.64, "a": 3.217}, "minus_measured": {"volume": -0.62, "a": -0.039}, "volume_above_measured_percent": -3.6}, {"method": "vdW-DF2", "program": "VASP 6.6.1", "values": {"volume": 18.21, "a": 3.315}, "minus_measured": {"volume": 0.95, "a": 0.059}, "volume_above_measured_percent": 5.5}, {"method": "vdW-DF3-opt2", "program": "VASP 6.6.1", "values": {"volume": 16.81, "a": 3.227}, "minus_measured": {"volume": -0.45, "a": -0.029}, "volume_above_measured_percent": -2.6}], "meta-GGAs": [{"method": "LAK", "program": "VASP 6.6.1", "values": {"volume": 17.68, "a": 3.282}, "minus_measured": {"volume": 0.42, "a": 0.026}, "volume_above_measured_percent": 2.4}, {"method": "MS2", "program": "VASP 6.6.1", "values": {"volume": 16.88, "a": 3.232}, "minus_measured": {"volume": -0.38, "a": -0.024}, "volume_above_measured_percent": -2.2}, {"method": "revTPSS", "program": "VASP 6.6.1", "values": {"volume": 16.66, "a": 3.218}, "minus_measured": {"volume": -0.6, "a": -0.038}, "volume_above_measured_percent": -3.4}, {"method": "r²SCAN", "program": "our DFT code", "values": {"volume": 16.95, "a": 3.236}, "minus_measured": {"volume": -0.31, "a": -0.02}, "volume_above_measured_percent": -1.8, "vCPU_hours": 0.059, "H100_GPU_hours": 0.00084, "longest_run": "Our DFT code, r²SCAN single point (4 atoms, 1,024 k-points, spin-polarised, light settings): 7 s on 4 vCPUs (Intel Xeon 6975P-C)"}, {"method": "r²SCAN", "program": "VASP 6.6.1", "values": {"volume": 16.96, "a": 3.237}, "minus_measured": {"volume": -0.3, "a": -0.019}, "volume_above_measured_percent": -1.8}, {"method": "r²SCAN", "program": "ABINIT 10.8.3", "values": {"volume": 16.99, "a": 3.239}, "minus_measured": {"volume": -0.27, "a": -0.017}, "volume_above_measured_percent": -1.5}, {"method": "r²SCAN+D3", "program": "our DFT code", "values": {"volume": 16.56, "a": 3.212}, "minus_measured": {"volume": -0.7, "a": -0.044}, "volume_above_measured_percent": -4.0, "vCPU_hours": 0.092, "longest_run": "Our DFT code, r²SCAN+D3 single point (4 atoms, 1,024 k-points, spin-polarised, light settings): 11 s on 4 vCPUs (Intel Xeon)"}, {"method": "r²SCAN+D4", "program": "our DFT code", "values": {"volume": 16.75, "a": 3.224}, "minus_measured": {"volume": -0.51, "a": -0.032}, "volume_above_measured_percent": -2.9, "vCPU_hours": 0.089, "longest_run": "Our DFT code, r²SCAN+D4 single point (4 atoms, 1,024 k-points, spin-polarised, light settings): 13 s on 4 vCPUs (Intel Xeon)"}, {"method": "r²SCAN+rVV10", "program": "our DFT code", "values": {"volume": 16.76, "a": 3.225}, "minus_measured": {"volume": -0.5, "a": -0.031}, "volume_above_measured_percent": -2.9, "vCPU_hours": 0.089, "longest_run": "Our DFT code, r²SCAN+rVV10 relaxation (2 atoms, 6,912 k-points, 4 steps): 11 s on 4 vCPUs (Intel Xeon)"}, {"method": "SCAN", "program": "VASP 6.6.1", "values": {"volume": 16.76, "a": 3.225}, "minus_measured": {"volume": -0.5, "a": -0.031}, "volume_above_measured_percent": -2.9}], "hybrid functionals": [{"method": "B3LYP", "program": "our DFT code", "values": {"volume": 17.72, "a": 3.284}, "minus_measured": {"volume": 0.46, "a": 0.028}, "volume_above_measured_percent": 2.6, "vCPU_hours": 0.75, "H100_GPU_hours": 0.00084, "longest_run": "Our DFT code, B3LYP relaxation (2 atoms, 1,372 k-points, 5 steps): 2.6 min on 16 vCPUs (Intel Xeon)"}, {"method": "HSE06", "program": "our DFT code", "values": {"volume": 17.42, "a": 3.266}, "minus_measured": {"volume": 0.16, "a": 0.01}, "volume_above_measured_percent": 0.9, "vCPU_hours": 0.6, "H100_GPU_hours": 0.00084, "longest_run": "Our DFT code, HSE06 relaxation (2 atoms, 1,372 k-points, 4 steps): 2.0 min on 16 vCPUs (Intel Xeon)"}, {"method": "HSE06+D3", "program": "our DFT code", "values": {"volume": 16.29, "a": 3.194}, "minus_measured": {"volume": -0.97, "a": -0.062}, "volume_above_measured_percent": -5.6, "vCPU_hours": 0.51, "longest_run": "Our DFT code, HSE06+D3 relaxation (2 atoms, 1,372 k-points, 4 steps): 93 s on 16 vCPUs (Intel Xeon)"}, {"method": "HSEsol", "program": "our DFT code", "values": {"volume": 16.83, "a": 3.228}, "minus_measured": {"volume": -0.43, "a": -0.028}, "volume_above_measured_percent": -2.5, "vCPU_hours": 0.38, "H100_GPU_hours": 0.00084, "longest_run": "Our DFT code, HSEsol relaxation (2 atoms, 1,372 k-points, 4 steps): 70 s on 16 vCPUs (AMD EPYC)"}, {"method": "PBE0", "program": "our DFT code", "values": {"volume": 17.37, "a": 3.263}, "minus_measured": {"volume": 0.11, "a": 0.007}, "volume_above_measured_percent": 0.6, "vCPU_hours": 0.39, "H100_GPU_hours": 0.00084, "longest_run": "Our DFT code, PBE0 relaxation (2 atoms, 1,372 k-points, 4 steps): 73 s on 16 vCPUs (AMD EPYC)"}, {"method": "r²SCAN0", "program": "our DFT code", "values": {"volume": 17.17, "a": 3.251}, "minus_measured": {"volume": -0.09, "a": -0.005}, "volume_above_measured_percent": -0.5, "vCPU_hours": 0.6, "H100_GPU_hours": 0.00084, "longest_run": "Our DFT code, r²SCAN0 relaxation (2 atoms, 1,372 k-points, 4 steps): 2.0 min on 16 vCPUs (Intel Xeon)"}, {"method": "r²SCANh", "program": "our DFT code", "values": {"volume": 17.03, "a": 3.241}, "minus_measured": {"volume": -0.23, "a": -0.015}, "volume_above_measured_percent": -1.3, "vCPU_hours": 0.56, "H100_GPU_hours": 0.00084, "longest_run": "Our DFT code, r²SCANh relaxation (2 atoms, 1,372 k-points, 4 steps): 1.9 min on 16 vCPUs (AMD EPYC)"}]}, "without_a_value": [{"methods": ["r²SCAN-L in VASP"], "why": "Our set-up doesn't run it."}, {"methods": ["OFR2 in VASP"], "why": "Our set-up doesn't run it."}]}